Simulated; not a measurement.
{"formula": "CsDyZnTe3", "space_group": "Cmcm", "property": "cell", "units": {"volume": "Å³ per atom", "a": "Å", "b": "Å", "c": "Å"}, "notes": ["The measured volume is a single paper's, mostly at room temperature, and other papers' can differ from it by 1 or 2%.", "A calculated cell leaves out zero-point and thermal expansion, unless its method names them.", "The starting structure is a measured one from the Crystallography Open Database, with 12 atoms in the primitive cell.", "Our PAW files hold the 4f electrons of Dy in the core, as those of a trivalent ion, so its 4f moments and levels are left out unless a method treats that shell by name.", "A method without structure_from relaxed the crystal itself. Its time sums all of its runs on this crystal, with any search of magnetic orders. A method with structure_from starts from that ground state, whose runs its time leaves out, and so does one with relaxed_again_from, which then relaxes the crystal by its own method. Runs on elements and free atoms, which many crystals share, are mostly left out too. Machines differ, so like runs' times can differ severalfold. K-points are counted before symmetry."], "measured": [{"quantity": "volume", "value": 35.46, "conditions": "at 153 K", "source": "Yao et al., Inorganic Chemistry, 2004; COD 4312033"}, {"quantity": "a", "value": 4.384, "conditions": "at 153 K", "source": "Yao et al., Inorganic Chemistry, 2004; COD 4312033"}, {"quantity": "b", "value": 16.709, "conditions": "at 153 K", "source": "Yao et al., Inorganic Chemistry, 2004; COD 4312033"}, {"quantity": "c", "value": 11.619, "conditions": "at 153 K", "source": "Yao et al., Inorganic Chemistry, 2004; COD 4312033"}], "calculated": {"the local density approximation": [{"method": "LDA", "program": "our DFT code", "values": {"volume": 33.15, "a": 4.288, "b": 16.352, "c": 11.348}, "minus_measured": {"volume": -2.31, "a": -0.096, "b": -0.357, "c": -0.271}, "volume_above_measured_percent": -6.5, "vCPU_hours": 0.31, "longest_run": "Our DFT code, LDA relaxation (12 atoms, 24 k-points, 10 steps): 2.6 min on 4 vCPUs (Intel Xeon)"}], "GGAs": [{"method": "AM05", "program": "VASP 6.6.1", "values": {"volume": 36.16, "a": 4.365, "b": 17.221, "c": 11.545}, "minus_measured": {"volume": 0.7, "a": -0.019, "b": 0.512, "c": -0.074}, "volume_above_measured_percent": 2.0}, {"method": "BLYP", "program": "our DFT code", "values": {"volume": 40.85, "a": 4.565, "b": 17.819, "c": 12.054}, "minus_measured": {"volume": 5.39, "a": 0.181, "b": 1.11, "c": 0.435}, "volume_above_measured_percent": 15.2, "vCPU_hours": 0.43, "longest_run": "Our DFT code, BLYP relaxation (12 atoms, 24 k-points, 9 steps): 2.8 min on 4 vCPUs (Intel Xeon)"}, {"method": "PBE", "program": "VASP 6.6.1", "values": {"volume": 37.6, "a": 4.435, "b": 17.349, "c": 11.73}, "minus_measured": {"volume": 2.14, "a": 0.051, "b": 0.64, "c": 0.111}, "volume_above_measured_percent": 6.0}, {"method": "PBE", "program": "our DFT code", "values": {"volume": 37.59, "a": 4.435, "b": 17.344, "c": 11.73}, "minus_measured": {"volume": 2.13, "a": 0.051, "b": 0.635, "c": 0.111}, "volume_above_measured_percent": 6.0, "vCPU_hours": 0.5, "longest_run": "Our DFT code, PBE relaxation (12 atoms, 24 k-points, 8 steps): 3.4 min on 4 vCPUs (Intel Xeon)"}, {"method": "PBEsol", "program": "our DFT code", "values": {"volume": 34.88, "a": 4.342, "b": 16.784, "c": 11.488}, "minus_measured": {"volume": -0.58, "a": -0.042, "b": 0.075, "c": -0.131}, "volume_above_measured_percent": -1.6, "vCPU_hours": 0.34, "longest_run": "Our DFT code, PBEsol relaxation (12 atoms, 24 k-points, 10 steps): 2.7 min on 4 vCPUs (Intel Xeon)"}, {"method": "PBEsol", "program": "VASP 6.6.1", "values": {"volume": 34.87, "a": 4.338, "b": 16.796, "c": 11.487}, "minus_measured": {"volume": -0.59, "a": -0.046, "b": 0.087, "c": -0.132}, "volume_above_measured_percent": -1.7}, {"method": "revPBE", "program": "our DFT code", "values": {"volume": 39.67, "a": 4.494, "b": 17.832, "c": 11.88}, "minus_measured": {"volume": 4.21, "a": 0.11, "b": 1.123, "c": 0.261}, "volume_above_measured_percent": 11.9, "vCPU_hours": 0.38, "longest_run": "Our DFT code, revPBE relaxation (12 atoms, 24 k-points, 9 steps): 2.7 min on 4 vCPUs (Intel Xeon)"}, {"method": "RPBE", "program": "our DFT code", "values": {"volume": 40.29, "a": 4.518, "b": 17.937, "c": 11.933}, "minus_measured": {"volume": 4.83, "a": 0.134, "b": 1.228, "c": 0.314}, "volume_above_measured_percent": 13.6, "vCPU_hours": 0.44, "longest_run": "Our DFT code, RPBE relaxation (12 atoms, 24 k-points, 11 steps): 3.4 min on 4 vCPUs (Intel Xeon)"}], "GGAs with dispersion forces": [{"method": "BEEF-vdW", "program": "VASP 6.6.1", "values": {"volume": 38.23, "a": 4.47, "b": 17.388, "c": 11.803}, "minus_measured": {"volume": 2.77, "a": 0.086, "b": 0.679, "c": 0.184}, "volume_above_measured_percent": 7.8}, {"method": "optB86b-vdW", "program": "VASP 6.6.1", "values": {"volume": 35.23, "a": 4.374, "b": 16.689, "c": 11.582}, "minus_measured": {"volume": -0.23, "a": -0.01, "b": -0.02, "c": -0.037}, "volume_above_measured_percent": -0.7}, {"method": "optB88-vdW", "program": "VASP 6.6.1", "values": {"volume": 35.91, "a": 4.411, "b": 16.747, "c": 11.666}, "minus_measured": {"volume": 0.45, "a": 0.027, "b": 0.038, "c": 0.047}, "volume_above_measured_percent": 1.2}, {"method": "PBE+D3", "program": "our DFT code", "values": {"volume": 34.94, "a": 4.353, "b": 16.709, "c": 11.531}, "minus_measured": {"volume": -0.52, "a": -0.031, "b": 0.0, "c": -0.088}, "volume_above_measured_percent": -1.5, "vCPU_hours": 0.49, "longest_run": "Our DFT code, PBE+D3 relaxation (12 atoms, 24 k-points, 12 steps): 4.4 min on 4 vCPUs (Intel Xeon)"}, {"method": "rev-vdW-DF2", "program": "VASP 6.6.1", "values": {"volume": 35.39, "a": 4.382, "b": 16.717, "c": 11.595}, "minus_measured": {"volume": -0.07, "a": -0.002, "b": 0.008, "c": -0.024}, "volume_above_measured_percent": -0.2}, {"method": "revPBE+D3", "program": "our DFT code", "values": {"volume": 34.62, "a": 4.327, "b": 16.706, "c": 11.494}, "minus_measured": {"volume": -0.84, "a": -0.057, "b": -0.003, "c": -0.125}, "volume_above_measured_percent": -2.4, "vCPU_hours": 0.34, "longest_run": "Our DFT code, revPBE+D3 relaxation (12 atoms, 24 k-points, 9 steps): 2.6 min on 4 vCPUs (Intel Xeon)"}, {"method": "rVV10", "program": "VASP 6.6.1", "values": {"volume": 36.42, "a": 4.45, "b": 16.699, "c": 11.761}, "minus_measured": {"volume": 0.96, "a": 0.066, "b": -0.01, "c": 0.142}, "volume_above_measured_percent": 2.7}, {"method": "vdW-DF-cx", "program": "VASP 6.6.1", "values": {"volume": 34.84, "a": 4.346, "b": 16.693, "c": 11.525}, "minus_measured": {"volume": -0.62, "a": -0.038, "b": -0.016, "c": -0.094}, "volume_above_measured_percent": -1.8}, {"method": "vdW-DF2", "program": "VASP 6.6.1", "values": {"volume": 39.63, "a": 4.578, "b": 17.235, "c": 12.055}, "minus_measured": {"volume": 4.17, "a": 0.194, "b": 0.526, "c": 0.436}, "volume_above_measured_percent": 11.8}, {"method": "vdW-DF3-opt2", "program": "VASP 6.6.1", "values": {"volume": 35.03, "a": 4.371, "b": 16.632, "c": 11.566}, "minus_measured": {"volume": -0.43, "a": -0.013, "b": -0.077, "c": -0.053}, "volume_above_measured_percent": -1.2}], "meta-GGAs": [{"method": "LAK", "program": "VASP 6.6.1", "values": {"volume": 38.15, "a": 4.495, "b": 17.163, "c": 11.867}, "minus_measured": {"volume": 2.69, "a": 0.111, "b": 0.454, "c": 0.248}, "volume_above_measured_percent": 7.6}, {"method": "MS2", "program": "VASP 6.6.1", "values": {"volume": 36.12, "a": 4.372, "b": 17.132, "c": 11.573}, "minus_measured": {"volume": 0.66, "a": -0.012, "b": 0.423, "c": -0.046}, "volume_above_measured_percent": 1.8}, {"method": "revTPSS", "program": "VASP 6.6.1", "values": {"volume": 36.28, "a": 4.374, "b": 17.208, "c": 11.569}, "minus_measured": {"volume": 0.82, "a": -0.01, "b": 0.499, "c": -0.05}, "volume_above_measured_percent": 2.3}, {"method": "r²SCAN", "program": "our DFT code", "values": {"volume": 36.77, "a": 4.411, "b": 17.108, "c": 11.692}, "minus_measured": {"volume": 1.31, "a": 0.027, "b": 0.399, "c": 0.073}, "volume_above_measured_percent": 3.7}, {"method": "r²SCAN", "program": "VASP 6.6.1", "values": {"volume": 36.72, "a": 4.411, "b": 17.084, "c": 11.697}, "minus_measured": {"volume": 1.26, "a": 0.027, "b": 0.375, "c": 0.078}, "volume_above_measured_percent": 3.6}, {"method": "r²SCAN+D3", "program": "our DFT code", "values": {"volume": 35.56, "a": 4.377, "b": 16.798, "c": 11.61}, "minus_measured": {"volume": 0.1, "a": -0.007, "b": 0.089, "c": -0.009}, "volume_above_measured_percent": 0.3, "vCPU_hours": 0.24, "longest_run": "Our DFT code, r²SCAN+D3 relaxation (12 atoms, 24 k-points, 6 steps): 67 s on 4 vCPUs (Intel Xeon)"}, {"method": "r²SCAN+D4", "program": "our DFT code", "values": {"volume": 36.05, "a": 4.391, "b": 16.925, "c": 11.641}, "minus_measured": {"volume": 0.59, "a": 0.007, "b": 0.216, "c": 0.022}, "volume_above_measured_percent": 1.6, "vCPU_hours": 0.35, "longest_run": "Our DFT code, r²SCAN+D4 relaxation (12 atoms, 24 k-points, 7 steps): 1.7 min on 4 vCPUs (Intel Xeon)"}, {"method": "r²SCAN+rVV10", "program": "our DFT code", "values": {"volume": 35.42, "a": 4.376, "b": 16.74, "c": 11.604}, "minus_measured": {"volume": -0.04, "a": -0.008, "b": 0.031, "c": -0.015}, "volume_above_measured_percent": -0.1}, {"method": "SCAN", "program": "VASP 6.6.1", "values": {"volume": 36.3, "a": 4.391, "b": 17.049, "c": 11.638}, "minus_measured": {"volume": 0.84, "a": 0.007, "b": 0.34, "c": 0.019}, "volume_above_measured_percent": 2.4}], "hybrid functionals": [{"method": "B3LYP", "program": "our DFT code", "values": {"volume": 39.65, "a": 4.523, "b": 17.601, "c": 11.953}, "minus_measured": {"volume": 4.19, "a": 0.139, "b": 0.892, "c": 0.334}, "volume_above_measured_percent": 11.8, "vCPU_hours": 4.7, "longest_run": "Our DFT code, B3LYP relaxation (12 atoms, 20 k-points, 9 steps): 14 min on 16 vCPUs (Intel Xeon)"}, {"method": "HSE06", "program": "our DFT code", "values": {"volume": 37.14, "a": 4.426, "b": 17.214, "c": 11.699}, "minus_measured": {"volume": 1.68, "a": 0.042, "b": 0.505, "c": 0.08}, "volume_above_measured_percent": 4.7, "vCPU_hours": 3.4, "longest_run": "Our DFT code, HSE06 relaxation (12 atoms, 20 k-points, 6 steps): 7.5 min on 16 vCPUs (AMD EPYC)"}, {"method": "HSE06+D3", "program": "our DFT code", "values": {"volume": 33.52, "a": 4.314, "b": 16.3, "c": 11.441}, "minus_measured": {"volume": -1.94, "a": -0.07, "b": -0.409, "c": -0.178}, "volume_above_measured_percent": -5.5, "vCPU_hours": 3.8, "longest_run": "Our DFT code, HSE06+D3 relaxation (12 atoms, 20 k-points, 8 steps): 12 min on 16 vCPUs (Intel Xeon)"}, {"method": "HSEsol", "program": "our DFT code", "values": {"volume": 35.27, "a": 4.361, "b": 16.83, "c": 11.532}, "minus_measured": {"volume": -0.19, "a": -0.023, "b": 0.121, "c": -0.087}, "volume_above_measured_percent": -0.6, "vCPU_hours": 3.6, "longest_run": "Our DFT code, HSEsol relaxation (12 atoms, 20 k-points, 7 steps): 10 min on 16 vCPUs (AMD EPYC)"}, {"method": "PBE0", "program": "our DFT code", "values": {"volume": 37.06, "a": 4.423, "b": 17.196, "c": 11.693}, "minus_measured": {"volume": 1.6, "a": 0.039, "b": 0.487, "c": 0.074}, "volume_above_measured_percent": 4.5, "vCPU_hours": 3.3, "longest_run": "Our DFT code, PBE0 relaxation (12 atoms, 20 k-points, 6 steps): 9.4 min on 16 vCPUs (AMD EPYC)"}, {"method": "r²SCAN0", "program": "our DFT code", "values": {"volume": 36.63, "a": 4.411, "b": 17.06, "c": 11.681}, "minus_measured": {"volume": 1.17, "a": 0.027, "b": 0.351, "c": 0.062}, "volume_above_measured_percent": 3.3, "vCPU_hours": 2.8, "longest_run": "Our DFT code, r²SCAN0 relaxation (12 atoms, 20 k-points, 5 steps): 7.0 min on 16 vCPUs (Intel Xeon)"}, {"method": "r²SCANh", "program": "our DFT code", "values": {"volume": 36.74, "a": 4.415, "b": 17.088, "c": 11.689}, "minus_measured": {"volume": 1.28, "a": 0.031, "b": 0.379, "c": 0.07}, "volume_above_measured_percent": 3.6, "vCPU_hours": 2.4, "longest_run": "Our DFT code, r²SCANh relaxation (12 atoms, 20 k-points, 4 steps): 6.0 min on 16 vCPUs (Intel Xeon)"}]}, "without_a_value": [{"methods": ["HSE06 in VASP"], "why": "Our set-up doesn't run it."}, {"methods": ["r²SCAN in ABINIT"], "why": "Our set-up doesn't run it."}, {"methods": ["r²SCAN-L in VASP"], "why": "Our set-up doesn't run it."}, {"methods": ["OFR2 in VASP"], "why": "Our set-up doesn't run it."}]}